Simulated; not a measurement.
{"formula": "VPt2", "space_group": "Immm", "property": "cell", "units": {"volume": "Å³ per atom", "a": "Å", "b": "Å", "c": "Å"}, "notes": ["The measured volume is a single paper's, mostly at room temperature, and other papers' can differ from it by 1 or 2%.", "A calculated cell leaves out zero-point and thermal expansion, unless its method names them.", "The starting structure is a measured one from the Crystallography Open Database, with 3 atoms in the primitive cell.", "Each ground state has the lowest of a few collinear magnetic orders, which needn't be the real crystal's.", "A method without structure_from relaxed the crystal itself. Its time sums all of its runs on this crystal, with any search of magnetic orders. A method with structure_from starts from that ground state, whose runs its time leaves out, and so does one with relaxed_again_from, which then relaxes the crystal by its own method. Runs on elements and free atoms, which many crystals share, are mostly left out too. Machines differ, so like runs' times can differ severalfold. K-points are counted before symmetry."], "measured": [{"quantity": "volume", "value": 14.39, "conditions": "at an unlisted temperature", "source": "Giessen and Grant, Journal of the Less-Common Metals 8, 114, 1965; COD 1538092"}, {"quantity": "a", "value": 2.73, "conditions": "at an unlisted temperature", "source": "Giessen and Grant, Journal of the Less-Common Metals 8, 114, 1965; COD 1538092"}, {"quantity": "b", "value": 3.8, "conditions": "at an unlisted temperature", "source": "Giessen and Grant, Journal of the Less-Common Metals 8, 114, 1965; COD 1538092"}, {"quantity": "c", "value": 8.323, "conditions": "at an unlisted temperature", "source": "Giessen and Grant, Journal of the Less-Common Metals 8, 114, 1965; COD 1538092"}], "calculated": {"learned potentials": [{"method": "MACE-MPA-0 (a learned potential that was trained on PBE), at its own relaxed structure and not DFT's", "program": "UPET 0.3.1; MACE 0.3.16; ASE 3.30", "calculation": "a look by learned potentials", "values": {"volume": 14.7}, "minus_measured": {"volume": 0.31}, "vCPU_hours": 0.37, "longest_run": "The learned potentials MACE-MPA-0, PET-MAD, PET-OMat and PET-OMATPES, relaxation in each (16 atoms): 37 s on 4 vCPUs (AMD EPYC)", "time_is_shared_with": ["PET-OMATPES", "PET-OMat"]}, {"method": "PET-OMat (a learned potential that was trained on PBE), at its own relaxed structure and not DFT's", "program": "UPET 0.3.1; MACE 0.3.16; ASE 3.30", "calculation": "a look by learned potentials", "values": {"volume": 14.7}, "minus_measured": {"volume": 0.31}, "vCPU_hours": 0.37, "longest_run": "The learned potentials MACE-MPA-0, PET-MAD, PET-OMat and PET-OMATPES, relaxation in each (16 atoms): 37 s on 4 vCPUs (AMD EPYC)", "time_is_shared_with": ["PET-OMATPES", "MACE-MPA-0"]}, {"method": "PET-OMATPES (a learned potential that was trained on r²SCAN), at its own relaxed structure and not DFT's", "program": "UPET 0.3.1; MACE 0.3.16; ASE 3.30", "calculation": "a look by learned potentials", "values": {"volume": 14.43}, "minus_measured": {"volume": 0.04}, "vCPU_hours": 0.37, "longest_run": "The learned potentials MACE-MPA-0, PET-MAD, PET-OMat and PET-OMATPES, relaxation in each (16 atoms): 37 s on 4 vCPUs (AMD EPYC)", "time_is_shared_with": ["PET-OMat", "MACE-MPA-0"]}], "the local density approximation": [{"method": "LDA", "program": "our DFT code", "values": {"volume": 13.89, "a": 2.688, "b": 3.759, "c": 8.244}, "minus_measured": {"volume": -0.5, "a": -0.042, "b": -0.041, "c": -0.079}, "volume_above_measured_percent": -3.5, "magnetic_order": "none", "vCPU_hours": 0.19, "longest_run": "Our DFT code, LDA single point (6 atoms, 512 k-points, spin-polarised, light settings): 18 s on 4 vCPUs (Intel Xeon)"}], "GGAs": [{"method": "AM05", "program": "VASP 6.6.1", "values": {"volume": 14.09, "a": 2.705, "b": 3.773, "c": 8.282}, "minus_measured": {"volume": -0.3, "a": -0.025, "b": -0.027, "c": -0.041}, "volume_above_measured_percent": -2.1, "magnetic_order": "none"}, {"method": "BLYP", "program": "our DFT code", "values": {"volume": 15.48, "a": 2.79, "b": 3.857, "c": 8.631}, "minus_measured": {"volume": 1.09, "a": 0.06, "b": 0.057, "c": 0.308}, "volume_above_measured_percent": 7.6, "magnetic_order": "none", "vCPU_hours": 0.26, "longest_run": "Our DFT code, BLYP relaxation (3 atoms, 4,608 k-points, 6 steps): 16 s on 16 vCPUs (Intel Xeon)"}, {"method": "PBE", "program": "VASP 6.6.1", "values": {"volume": 14.71, "a": 2.745, "b": 3.817, "c": 8.422}, "minus_measured": {"volume": 0.32, "a": 0.015, "b": 0.017, "c": 0.099}, "volume_above_measured_percent": 2.2, "magnetic_order": "none"}, {"method": "PBE", "program": "our DFT code", "values": {"volume": 14.7, "a": 2.742, "b": 3.822, "c": 8.419}, "minus_measured": {"volume": 0.31, "a": 0.012, "b": 0.022, "c": 0.096}, "volume_above_measured_percent": 2.2, "magnetic_order": "none", "vCPU_hours": 0.2, "longest_run": "Our DFT code, PBE single point (6 atoms, 512 k-points, spin-polarised, light settings): 22 s on 4 vCPUs (Intel Xeon)"}, {"method": "PBEsol", "program": "our DFT code", "values": {"volume": 14.17, "a": 2.707, "b": 3.784, "c": 8.301}, "minus_measured": {"volume": -0.22, "a": -0.023, "b": -0.016, "c": -0.022}, "volume_above_measured_percent": -1.5, "magnetic_order": "none", "vCPU_hours": 0.18, "longest_run": "Our DFT code, PBEsol single point (6 atoms, 512 k-points, spin-polarised, light settings): 14 s on 4 vCPUs (Intel Xeon)"}, {"method": "PBEsol", "program": "VASP 6.6.1", "values": {"volume": 14.18, "a": 2.71, "b": 3.779, "c": 8.305}, "minus_measured": {"volume": -0.21, "a": -0.02, "b": -0.021, "c": -0.018}, "volume_above_measured_percent": -1.5, "magnetic_order": "none"}, {"method": "revPBE", "program": "our DFT code", "values": {"volume": 14.89, "a": 2.754, "b": 3.837, "c": 8.457}, "minus_measured": {"volume": 0.5, "a": 0.024, "b": 0.037, "c": 0.134}, "volume_above_measured_percent": 3.5, "magnetic_order": "none", "vCPU_hours": 0.22, "longest_run": "Our DFT code, revPBE single point (6 atoms, 480 k-points, spin-polarised, light settings): 18 s on 4 vCPUs (Intel Xeon)"}, {"method": "RPBE", "program": "our DFT code", "values": {"volume": 14.96, "a": 2.758, "b": 3.842, "c": 8.472}, "minus_measured": {"volume": 0.57, "a": 0.028, "b": 0.042, "c": 0.149}, "volume_above_measured_percent": 4.0, "magnetic_order": "none", "vCPU_hours": 0.19, "longest_run": "Our DFT code, RPBE single point (6 atoms, 480 k-points, spin-polarised, light settings): 22 s on 4 vCPUs (Intel Xeon)"}], "GGAs with dispersion forces": [{"method": "BEEF-vdW", "program": "VASP 6.6.1", "values": {"volume": 14.9, "a": 2.759, "b": 3.825, "c": 8.47}, "minus_measured": {"volume": 0.51, "a": 0.029, "b": 0.025, "c": 0.147}, "volume_above_measured_percent": 3.5, "magnetic_order": "none"}, {"method": "optB86b-vdW", "program": "VASP 6.6.1", "values": {"volume": 14.45, "a": 2.729, "b": 3.796, "c": 8.37}, "minus_measured": {"volume": 0.06, "a": -0.001, "b": -0.004, "c": 0.047}, "volume_above_measured_percent": 0.4, "magnetic_order": "none"}, {"method": "optB88-vdW", "program": "VASP 6.6.1", "values": {"volume": 14.74, "a": 2.747, "b": 3.812, "c": 8.445}, "minus_measured": {"volume": 0.35, "a": 0.017, "b": 0.012, "c": 0.122}, "volume_above_measured_percent": 2.4, "magnetic_order": "none"}, {"method": "PBE+D3", "program": "our DFT code", "values": {"volume": 14.22, "a": 2.712, "b": 3.785, "c": 8.313}, "minus_measured": {"volume": -0.17, "a": -0.018, "b": -0.015, "c": -0.01}, "volume_above_measured_percent": -1.2, "magnetic_order": "none", "vCPU_hours": 0.22, "longest_run": "Our DFT code, PBE+D3 relaxation (3 atoms, 4,608 k-points, 6 steps): 17 s on 16 vCPUs (AMD EPYC)"}, {"method": "rev-vdW-DF2", "program": "VASP 6.6.1", "values": {"volume": 14.48, "a": 2.731, "b": 3.798, "c": 8.377}, "minus_measured": {"volume": 0.09, "a": 0.001, "b": -0.002, "c": 0.054}, "volume_above_measured_percent": 0.6, "magnetic_order": "none"}, {"method": "revPBE+D3", "program": "our DFT code", "values": {"volume": 13.97, "a": 2.697, "b": 3.764, "c": 8.258}, "minus_measured": {"volume": -0.42, "a": -0.033, "b": -0.036, "c": -0.065}, "volume_above_measured_percent": -2.9, "magnetic_order": "none", "vCPU_hours": 0.2, "longest_run": "Our DFT code, revPBE+D3 relaxation (3 atoms, 5,488 k-points, 6 steps): 16 s on 16 vCPUs (Intel Xeon)"}, {"method": "rVV10", "program": "VASP 6.6.1", "values": {"volume": 15.14, "a": 2.774, "b": 3.842, "c": 8.52}, "minus_measured": {"volume": 0.75, "a": 0.044, "b": 0.042, "c": 0.197}, "volume_above_measured_percent": 5.2, "magnetic_order": "none"}, {"method": "vdW-DF-cx", "program": "VASP 6.6.1", "values": {"volume": 14.26, "a": 2.717, "b": 3.783, "c": 8.326}, "minus_measured": {"volume": -0.13, "a": -0.013, "b": -0.017, "c": 0.003}, "volume_above_measured_percent": -0.9, "magnetic_order": "none"}, {"method": "vdW-DF2", "program": "VASP 6.6.1", "values": {"volume": 16.04, "a": 2.829, "b": 3.884, "c": 8.756}, "minus_measured": {"volume": 1.65, "a": 0.099, "b": 0.084, "c": 0.433}, "volume_above_measured_percent": 11.4, "magnetic_order": "none, undecided"}, {"method": "vdW-DF3-opt2", "program": "VASP 6.6.1", "values": {"volume": 14.44, "a": 2.728, "b": 3.795, "c": 8.368}, "minus_measured": {"volume": 0.05, "a": -0.002, "b": -0.005, "c": 0.045}, "volume_above_measured_percent": 0.3, "magnetic_order": "none"}], "meta-GGAs": [{"method": "LAK", "program": "VASP 6.6.1", "values": {"volume": 15.17, "a": 2.772, "b": 3.86, "c": 8.505}, "minus_measured": {"volume": 0.78, "a": 0.042, "b": 0.06, "c": 0.182}, "volume_above_measured_percent": 5.4, "magnetic_order": "antiferromagnetic"}, {"method": "MS2", "program": "VASP 6.6.1", "notes": ["In our tests on magnetic metals, MS2's runs in VASP on one structure settled in states up to 0.17 eV per atom apart."], "values": {"volume": 14.28, "a": 2.707, "b": 3.835, "c": 8.256}, "minus_measured": {"volume": -0.11, "a": -0.023, "b": 0.035, "c": -0.067}, "volume_above_measured_percent": -0.7, "magnetic_order": "antiferromagnetic"}, {"method": "revTPSS", "program": "VASP 6.6.1", "values": {"volume": 14.19, "a": 2.71, "b": 3.79, "c": 8.292}, "minus_measured": {"volume": -0.2, "a": -0.02, "b": -0.01, "c": -0.031}, "volume_above_measured_percent": -1.4, "magnetic_order": "none"}, {"method": "r²SCAN", "program": "our DFT code", "values": {"volume": 14.55, "a": 2.73, "b": 3.823, "c": 8.363}, "minus_measured": {"volume": 0.16, "a": 0.0, "b": 0.023, "c": 0.04}, "volume_above_measured_percent": 1.1, "magnetic_order": "antiferromagnetic", "vCPU_hours": 1.1, "longest_run": "Our DFT code, r²SCAN single point (6 atoms, 480 k-points, spin-polarised, light settings): 65 s on 4 vCPUs (Intel Xeon)"}, {"method": "r²SCAN", "program": "VASP 6.6.1", "values": {"volume": 14.56, "a": 2.731, "b": 3.824, "c": 8.363}, "minus_measured": {"volume": 0.17, "a": 0.001, "b": 0.024, "c": 0.04}, "volume_above_measured_percent": 1.2, "magnetic_order": "antiferromagnetic"}, {"method": "r²SCAN", "program": "ABINIT 10.8.3", "values": {"volume": 14.65, "a": 2.739, "b": 3.825, "c": 8.388}, "minus_measured": {"volume": 0.26, "a": 0.009, "b": 0.025, "c": 0.065}, "volume_above_measured_percent": 1.8, "magnetic_order": "antiferromagnetic"}, {"method": "r²SCAN+D3", "program": "our DFT code", "values": {"volume": 14.31, "a": 2.715, "b": 3.803, "c": 8.317}, "minus_measured": {"volume": -0.08, "a": -0.015, "b": 0.003, "c": -0.006}, "volume_above_measured_percent": -0.5, "magnetic_order": "antiferromagnetic", "vCPU_hours": 0.56, "longest_run": "Our DFT code, r²SCAN+D3 relaxation (3 atoms, 960 k-points, spin-polarised, 6 steps): 26 s on 4 vCPUs (Intel Xeon)"}, {"method": "r²SCAN+D4", "program": "our DFT code", "values": {"volume": 14.43, "a": 2.722, "b": 3.813, "c": 8.339}, "minus_measured": {"volume": 0.04, "a": -0.008, "b": 0.013, "c": 0.016}, "volume_above_measured_percent": 0.3, "magnetic_order": "antiferromagnetic", "vCPU_hours": 0.61, "longest_run": "Our DFT code, r²SCAN+D4 single point (6 atoms, 480 k-points, spin-polarised, light settings): 46 s on 4 vCPUs (Intel Xeon)"}, {"method": "r²SCAN+rVV10", "program": "our DFT code", "values": {"volume": 14.38, "a": 2.719, "b": 3.81, "c": 8.329}, "minus_measured": {"volume": -0.01, "a": -0.011, "b": 0.01, "c": 0.006}, "volume_above_measured_percent": 0.0, "magnetic_order": "antiferromagnetic", "vCPU_hours": 0.79, "longest_run": "Our DFT code, r²SCAN+rVV10 single point with band energies (6 atoms, 972 k-points, bands at 654 k-points, spin-polarised): 33 s on 16 vCPUs (AMD EPYC)"}, {"method": "SCAN", "program": "VASP 6.6.1", "values": {"volume": 14.21, "a": 2.699, "b": 3.808, "c": 8.295}, "minus_measured": {"volume": -0.18, "a": -0.031, "b": 0.008, "c": -0.028}, "volume_above_measured_percent": -1.2, "magnetic_order": "antiferromagnetic"}], "hybrid functionals": [{"method": "B3LYP", "program": "our DFT code", "values": {"volume": 15.46, "a": 2.787, "b": 3.871, "c": 8.595}, "minus_measured": {"volume": 1.07, "a": 0.057, "b": 0.071, "c": 0.272}, "volume_above_measured_percent": 7.4, "magnetic_order": "antiferromagnetic", "vCPU_hours": 21, "longest_run": "Our DFT code, B3LYP relaxation (6 atoms, 288 k-points, spin-polarised, 6 steps): 37 min on 16 vCPUs (Intel Xeon)"}, {"method": "HSE06", "program": "our DFT code", "values": {"volume": 14.63, "a": 2.736, "b": 3.849, "c": 8.338}, "minus_measured": {"volume": 0.24, "a": 0.006, "b": 0.049, "c": 0.015}, "volume_above_measured_percent": 1.7, "magnetic_order": "antiferromagnetic", "vCPU_hours": 11, "longest_run": "Our DFT code, HSE06 relaxation (6 atoms, 288 k-points, spin-polarised, 5 steps): 23 min on 16 vCPUs (Intel Xeon)"}, {"method": "HSE06+D3", "program": "our DFT code", "values": {"volume": 13.91, "a": 2.694, "b": 3.78, "c": 8.199}, "minus_measured": {"volume": -0.48, "a": -0.036, "b": -0.02, "c": -0.124}, "volume_above_measured_percent": -3.3, "magnetic_order": "antiferromagnetic", "vCPU_hours": 13, "longest_run": "Our DFT code, HSE06+D3 relaxation (6 atoms, 288 k-points, spin-polarised, 5 steps): 22 min on 16 vCPUs (Intel Xeon)"}, {"method": "HSEsol", "program": "our DFT code", "values": {"volume": 14.18, "a": 2.71, "b": 3.802, "c": 8.258}, "minus_measured": {"volume": -0.21, "a": -0.02, "b": 0.002, "c": -0.065}, "volume_above_measured_percent": -1.4, "magnetic_order": "antiferromagnetic", "vCPU_hours": 10, "longest_run": "Our DFT code, HSEsol relaxation (6 atoms, 288 k-points, spin-polarised, 5 steps): 17 min on 16 vCPUs (AMD EPYC)"}, {"method": "PBE0", "program": "our DFT code", "values": {"volume": 14.67, "a": 2.738, "b": 3.851, "c": 8.351}, "minus_measured": {"volume": 0.28, "a": 0.008, "b": 0.051, "c": 0.028}, "volume_above_measured_percent": 2.0, "magnetic_order": "antiferromagnetic", "vCPU_hours": 12, "longest_run": "Our DFT code, PBE0 relaxation (6 atoms, 288 k-points, spin-polarised, 5 steps): 16 min on 16 vCPUs (AMD EPYC)"}, {"method": "r²SCAN0", "program": "our DFT code", "values": {"volume": 14.7, "a": 2.739, "b": 3.821, "c": 8.429}, "minus_measured": {"volume": 0.31, "a": 0.009, "b": 0.021, "c": 0.106}, "volume_above_measured_percent": 2.2, "magnetic_order": "antiferromagnetic", "vCPU_hours": 16, "longest_run": "Our DFT code, r²SCAN0 relaxation (6 atoms, 288 k-points, spin-polarised, 5 steps): 35 min on 16 vCPUs (AMD EPYC)"}, {"method": "r²SCANh", "program": "our DFT code", "values": {"volume": 14.55, "a": 2.733, "b": 3.834, "c": 8.33}, "minus_measured": {"volume": 0.16, "a": 0.003, "b": 0.034, "c": 0.007}, "volume_above_measured_percent": 1.1, "magnetic_order": "antiferromagnetic", "vCPU_hours": 7.7, "longest_run": "Our DFT code, r²SCANh relaxation (6 atoms, 288 k-points, spin-polarised, 5 steps): 12 min on 16 vCPUs (AMD EPYC)"}]}, "without_a_value": [{"methods": ["PBE+U in our DFT code"], "why": "Our set-up doesn't run it: PBE+U's Hubbard U and elements' energies were fitted to oxides, and don't hold in an alloy."}]}